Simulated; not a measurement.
{"formula": "LiCuVO4", "space_group": "Imma", "property": "permittivity and refractive index", "units": {}, "notes": ["A static permittivity can change greatly with temperature where a phonon is soft.", "The starting structure is a measured one from the Crystallography Open Database, with 14 atoms in the primitive cell.", "The ground states with a U are in r²SCAN+U (U = 3 eV on Cu and 1 eV on V) and PBE+U (U = 2.4 eV on V).", "Each ground state has the lowest of a few collinear magnetic orders, which needn't be the real crystal's.", "A method without structure_from relaxed the crystal itself. Its time sums all of its runs on this crystal, with any search of magnetic orders. A method with structure_from starts from that ground state, whose runs its time leaves out, and so does one with relaxed_again_from, which then relaxes the crystal by its own method. Runs on elements and free atoms, which many crystals share, are mostly left out too. Machines differ, so like runs' times can differ severalfold. K-points are counted before symmetry."], "measured": [{"quantity": "static permittivity along a", "value": 7.4, "conditions": "roughly, along a, at 2 K and below, from quasi-static polarisation loops, on a single crystal", "source": "Grams et al., Scientific Reports, 2019", "remark": "In this crystal's measurements, a, b and c should be those of about 5.66, 5.81 and 8.76 Å. They haven't been renamed to suit the calculated cell, which may name its axes otherwise, as may the papers."}], "calculated": {"GGAs": [{"method": "BLYP", "program": "dft", "structure_from": "BLYP", "calculation": "the dielectric response", "magnetic_order_of_its_ground_state": "antiferromagnetic", "caution": "Some of these results are doubtful; see the notes after them.", "values": {"static permittivity": 10.5}, "details": {"static permittivity": "a mean over directions, with 11.4 along a, 11.3 along b and 8.96 along c of the calculated Imma cell"}, "vCPU_hours": 47, "longest_run": "BLYP DFPT Γ-point phonons, permittivity and Born charges with their ground state (28 atoms, 120 k-points, 480-point k-mesh for the field's response in a reduced basis, spin-polarised): 87 min on 32 vCPUs (AMD EPYC)", "notes_on_the_results": {"notes": ["Its relaxation moved far from the starting structure, so its bonding may differ from the real crystal's.", "In BLYP, whose gaps are usually too narrow, the least direct gap is only 0.70 eV, so the index and the figures that follow from it may be too large."]}}, {"method": "PBE", "program": "dft", "structure_from": "PBE", "calculation": "the dielectric response", "magnetic_order_of_its_ground_state": "antiferromagnetic", "caution": "Some of these results are doubtful; see the notes after them.", "values": {"static permittivity": 17.9}, "details": {"static permittivity": "a mean over directions, with 16.2 along a, 14 along b and 23.6 along c of the calculated Imma cell"}, "vCPU_hours": 21, "longest_run": "PBE DFPT Γ-point phonons, permittivity and Born charges with their ground state (28 atoms, 128 k-points, 512-point k-mesh for the field's response in a reduced basis, spin-polarised): 40 min on 32 vCPUs (AMD EPYC)", "notes_on_the_results": {"notes": ["In PBE, whose gaps are usually too narrow, the least direct gap is only 0.80 eV, so the index and the figures that follow from it may be too large."]}}, {"method": "PBEsol", "program": "dft", "structure_from": "PBEsol", "calculation": "the dielectric response", "magnetic_order_of_its_ground_state": "antiferromagnetic", "caution": "Some of these results are doubtful; see the notes after them.", "values": {"static permittivity": 15.2}, "details": {"static permittivity": "a mean over directions, with 14.1 along a, 15.4 along b and 16.1 along c of the calculated Imma cell"}, "vCPU_hours": 33, "longest_run": "PBEsol DFPT Γ-point phonons, permittivity and Born charges with their ground state (28 atoms, 160 k-points, 320-point k-mesh for the field's response in a reduced basis, spin-polarised): 61 min on 32 vCPUs (AMD EPYC)", "notes_on_the_results": {"notes": ["In PBEsol, whose gaps are usually too narrow, the least direct gap is only 0.50 eV, so the index and the figures that follow from it may be too large."]}}, {"method": "revPBE", "program": "dft", "structure_from": "revPBE", "calculation": "the dielectric response", "magnetic_order_of_its_ground_state": "antiferromagnetic", "caution": "Some of these results are doubtful; see the notes after them.", "values": {"static permittivity": 10.6}, "details": {"static permittivity": "a mean over directions, with 11.2 along a, 11.2 along b and 9.35 along c of the calculated Imma cell"}, "vCPU_hours": 27, "longest_run": "revPBE DFPT Γ-point phonons, permittivity and Born charges with their ground state (28 atoms, 120 k-points, 480-point k-mesh for the field's response in a reduced basis, spin-polarised): 51 min on 32 vCPUs (AMD EPYC)", "notes_on_the_results": {"notes": ["Its relaxation moved far from the starting structure, so its bonding may differ from the real crystal's.", "In revPBE, whose gaps are usually too narrow, the least direct gap is only 0.74 eV, so the index and the figures that follow from it may be too large."]}}, {"method": "RPBE", "program": "dft", "structure_from": "RPBE", "calculation": "the dielectric response", "magnetic_order_of_its_ground_state": "antiferromagnetic", "caution": "Some of these results are doubtful; see the notes after them.", "values": {"static permittivity": 10.0}, "details": {"static permittivity": "a mean over directions, with 10.9 along a, 10.8 along b and 8.4 along c of the calculated Imma cell"}, "vCPU_hours": 44, "longest_run": "RPBE DFPT Γ-point phonons, permittivity and Born charges with their ground state (28 atoms, 120 k-points, 480-point k-mesh for the field's response in a reduced basis, spin-polarised): 83 min on 32 vCPUs (Intel Xeon)", "notes_on_the_results": {"notes": ["Its relaxation moved far from the starting structure, so its bonding may differ from the real crystal's.", "In RPBE, whose gaps are usually too narrow, the least direct gap is only 0.74 eV, so the index and the figures that follow from it may be too large."]}}], "GGAs with dispersion forces": [{"method": "PBE+D3", "program": "dft", "structure_from": "PBE+D3", "calculation": "the dielectric response", "magnetic_order_of_its_ground_state": "antiferromagnetic", "caution": "Some of these results are doubtful; see the notes after them.", "values": {"static permittivity": 14.6}, "details": {"static permittivity": "a mean over directions, with 14.3 along a, 14.2 along b and 15.4 along c of the calculated Imma cell"}, "vCPU_hours": 28, "longest_run": "PBE+D3 DFPT Γ-point phonons, permittivity and Born charges with their ground state (28 atoms, 160 k-points, 320-point k-mesh for the field's response in a reduced basis, spin-polarised): 53 min on 32 vCPUs (AMD EPYC)", "notes_on_the_results": {"notes": ["In PBE+D3, whose gaps are usually too narrow, the least direct gap is only 0.54 eV, so the index and the figures that follow from it may be too large."]}}, {"method": "revPBE+D3", "program": "dft", "structure_from": "revPBE+D3", "calculation": "the dielectric response", "magnetic_order_of_its_ground_state": "antiferromagnetic", "caution": "Some of these results are doubtful; see the notes after them.", "values": {"static permittivity": 14.1}, "details": {"static permittivity": "a mean over directions, with 14.2 along a, 13.9 along b and 14.1 along c of the calculated Imma cell"}, "vCPU_hours": 23, "longest_run": "revPBE+D3 DFPT Γ-point phonons, permittivity and Born charges with their ground state (28 atoms, 160 k-points, 320-point k-mesh for the field's response in a reduced basis, spin-polarised): 43 min on 32 vCPUs (AMD EPYC)", "notes_on_the_results": {"notes": ["In revPBE+D3, whose gaps are usually too narrow, the least direct gap is only 0.50 eV, so the index and the figures that follow from it may be too large."]}}], "meta-GGAs": [{"method": "r²SCAN+D3, with HSE06's ε∞", "program": "dft", "structure_from": "r²SCAN+D3", "calculation": "the dielectric response", "magnetic_order_of_its_ground_state": "antiferromagnetic", "values": {"static permittivity": 11.1}, "details": {"static permittivity": "a mean over directions, with 10.8 along a, 9.66 along b and 13 along c of the calculated Imma cell"}, "vCPU_hours": 144, "longest_run": "r²SCAN+D3 finite-difference Γ-point phonons with their ground state (28 atoms, 98 k-points, spin-polarised): 1.8 h on 16 vCPUs (AMD EPYC)"}, {"method": "r²SCAN+D4, with HSE06's ε∞", "program": "dft", "structure_from": "r²SCAN+D4", "calculation": "the dielectric response", "magnetic_order_of_its_ground_state": "antiferromagnetic", "values": {"static permittivity": 11.4}, "details": {"static permittivity": "a mean over directions, with 10.9 along a, 9.73 along b and 13.7 along c of the calculated Imma cell"}, "vCPU_hours": 150, "longest_run": "r²SCAN+D4 finite-difference Γ-point phonons with their ground state (28 atoms, 98 k-points, spin-polarised): 91 min on 16 vCPUs (AMD EPYC)"}, {"method": "r²SCAN+rVV10, with HSE06's ε∞", "program": "dft", "structure_from": "r²SCAN+rVV10", "calculation": "the dielectric response", "magnetic_order_of_its_ground_state": "antiferromagnetic", "values": {"static permittivity": 11.2}, "details": {"static permittivity": "a mean over directions, with 10.7 along a, 9.59 along b and 13.1 along c of the calculated Imma cell"}, "vCPU_hours": 183, "longest_run": "r²SCAN+rVV10 finite-difference Γ-point phonons with their ground state (28 atoms, 98 k-points, spin-polarised): 3.7 h on 16 vCPUs (AMD EPYC)"}, {"method": "r²SCAN, with HSE06's ε∞", "program": "dft", "structure_from": "r²SCAN", "calculation": "the dielectric response", "magnetic_order_of_its_ground_state": "antiferromagnetic", "values": {"static permittivity": 11.8}, "details": {"static permittivity": "a mean over directions, with 11 along a, 9.77 along b and 14.6 along c of the calculated Imma cell"}, "vCPU_hours": 188, "longest_run": "r²SCAN finite-difference Γ-point phonons with their ground state (28 atoms, 100 k-points, spin-polarised): 3.3 h on 16 vCPUs (Intel Xeon)"}], "functionals with a Hubbard U": [{"method": "PBE+U", "program": "dft", "structure_from": "PBE+U", "calculation": "the dielectric response", "magnetic_order_of_its_ground_state": "antiferromagnetic", "caution": "Some of these results are doubtful; see the notes after them.", "values": {"static permittivity": 18.0}, "details": {"static permittivity": "a mean over directions, with 15.9 along a, 14.1 along b and 23.9 along c of the calculated Imma cell"}, "vCPU_hours": 37, "longest_run": "PBE+U DFPT Γ-point phonons, permittivity and Born charges with their ground state (28 atoms, 81 k-points, 288-point k-mesh for the field's response in a reduced basis, spin-polarised): 69 min on 32 vCPUs (AMD EPYC)", "notes_on_the_results": {"notes": ["In PBE+U, whose gaps are usually too narrow, the least direct gap is only 0.82 eV, so the index and the figures that follow from it may be too large."]}}, {"method": "r²SCAN+U, with HSE06's ε∞", "program": "dft", "structure_from": "r²SCAN+U", "calculation": "the dielectric response", "magnetic_order_of_its_ground_state": "antiferromagnetic", "values": {"static permittivity": 12.0}, "details": {"static permittivity": "a mean over directions, with 11 along a, 10.1 along b and 14.8 along c of the calculated Imma cell"}, "vCPU_hours": 91, "longest_run": "r²SCAN+U finite-difference Γ-point phonons with their ground state (28 atoms, 64 k-points, spin-polarised): 2.3 h on 16 vCPUs (Intel Xeon)"}], "hybrid functionals": [{"method": "HSE06", "program": "dft", "structure_from": "HSE06", "calculation": "the dielectric response", "magnetic_order_of_its_ground_state": "antiferromagnetic, undecided", "values": {"static permittivity": 14.5}, "details": {"static permittivity": "a mean over directions, with 12.4 along a, 11 along b and 20 along c of the calculated Imma cell"}, "vCPU_hours": 93, "longest_run": "HSE06 DFPT Γ-point phonons with their ground state (28 atoms, 15 k-points, spin-polarised): 2.4 h on 32 vCPUs (AMD EPYC)"}, {"method": "HSE06+D3", "program": "dft", "structure_from": "HSE06+D3", "calculation": "the dielectric response", "magnetic_order_of_its_ground_state": "antiferromagnetic, undecided", "values": {"static permittivity": 11.7}, "details": {"static permittivity": "a mean over directions, with 10.8 along a, 10.4 along b and 14 along c of the calculated Imma cell"}, "vCPU_hours": 80, "longest_run": "HSE06+D3 DFPT Γ-point phonons with their ground state (28 atoms, 15 k-points, spin-polarised): 2.2 h on 32 vCPUs (AMD EPYC)"}, {"method": "HSEsol", "program": "dft", "structure_from": "HSEsol", "calculation": "the dielectric response", "magnetic_order_of_its_ground_state": "antiferromagnetic, undecided", "values": {"static permittivity": 12.3}, "details": {"static permittivity": "a mean over directions, with 10.9 along a, 10.4 along b and 15.6 along c of the calculated Imma cell"}, "vCPU_hours": 113, "longest_run": "HSEsol DFPT Γ-point phonons with their ground state (28 atoms, 15 k-points, spin-polarised): 3.1 h on 32 vCPUs (AMD EPYC)"}, {"method": "PBE0", "program": "dft", "structure_from": "PBE0", "calculation": "the dielectric response", "magnetic_order_of_its_ground_state": "antiferromagnetic, undecided", "values": {"static permittivity": 14.1}, "details": {"static permittivity": "a mean over directions, with 12.1 along a, 10.9 along b and 19.2 along c of the calculated Imma cell"}, "vCPU_hours": 100, "longest_run": "PBE0 DFPT Γ-point phonons with their ground state (28 atoms, 15 k-points, spin-polarised): 2.7 h on 32 vCPUs (AMD EPYC)"}]}, "without_a_value": [{"methods": ["the dielectric response, on B3LYP"], "why": "It ran, and gave no value of this that we count. Its report says: This tool's values are printed only as calculated, and are too unsure to count as results. It has a soft vibration that may be polar, which may need a finer k-mesh than is used for a cell of this size."}, {"methods": ["the dielectric response, on r²SCANh"], "why": "It ran, and gave no value of this that we count. Its report says: A magnet's response isn't set up here in r²SCANh."}, {"methods": ["the dielectric response, on r²SCAN0"], "why": "It ran, and gave no value of this that we count. Its report says: A magnet's response isn't set up here in r²SCAN0."}, {"methods": ["the dielectric response, on LDA"], "why": "It ran, and gave no value of this that we count. Its report says: This tool's values are printed only as calculated, and are too unsure to count as results. In LDA the least direct gap is only 0.26 eV, under our limit of 0.3 eV, below which the response to a field may not be converged."}]}